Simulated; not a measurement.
{"formula": "ZnCr2Se4", "space_group": "Fd-3m", "property": "magnetic order and moments", "units": {"spin moment of Cr": "μB"}, "notes": ["A real order can be non-collinear, or repeat over a longer distance than any of the few arrangements that are calculated.", "An ordered moment that is measured by neutrons includes the orbital part, and in an antiferromagnet is lowered by zero-point fluctuations of the spins, while a calculated one is the spin within a sphere.", "An atom's calculated moment is the spin within a sphere whose radius is about 0.4 of its shortest bond. That isn't what is measured: in an ionic crystal it leaves out part of the ion's spin, a tenth in one test. So no difference from a measured moment is worked out.", "A calculated order is given here only by its sort, so an antiferromagnetic one may have another pattern than the measured one.", "A ground state's magnetic order is among collinear orders.", "A ground state's spin moment of Cr is of the spin within an atomic sphere.", "A hybrid's magnetic order is among a few collinear orders from r²SCAN's search.", "The starting structure is a calculated one from the Materials Project, with 14 atoms in the primitive cell.", "The ground states with a U are in PBE+U (U = 2.8 eV on Cr).", "Each ground state has the lowest of a few collinear magnetic orders, which needn't be the real crystal's.", "A method without structure_from relaxed the crystal itself. Its time sums all of its runs on this crystal, with any search of magnetic orders. A method with structure_from starts from that ground state, whose runs its time leaves out, and so does one with relaxed_again_from, which then relaxes the crystal by its own method. Runs on elements and free atoms, which many crystals share, are mostly left out too. Machines differ, so like runs' times can differ severalfold. K-points are counted before symmetry."], "notes_on_several_methods": [{"methods": ["AM05", "optB86b-vdW", "rev-vdW-DF2", "rVV10", "vdW-DF-cx", "vdW-DF3-opt2"], "note": "The ground state's runs didn't search the filling of the open d or f shell, so a state of lower energy, perhaps with a gap, may have been missed."}], "caution": "Some of these results are doubtful; see the notes after them.", "measured": [{"quantity": "magnetic order", "value": "antiferromagnetic", "conditions": "helical, k = (0, 0, 0.465), at 1.5 K, by neutron diffraction, on a powder", "source": "Zajdel et al., arXiv:1701.08227, 2017"}, {"quantity": "ordered moment of Cr", "value": 3.04, "conditions": "at 1.5 K, by neutron diffraction, on a powder", "source": "Zajdel et al., arXiv:1701.08227, 2017"}], "calculated": {"the local density approximation": [{"method": "LDA", "program": "our DFT code", "values": {"magnetic order": "antiferromagnetic", "spin moment of Cr": 2.59}, "vCPU_hours": 1.3, "longest_run": "Our DFT code, LDA single point with band energies (28 atoms, 216 k-points, bands at 46 k-points, spin-polarised): 99 s on 16 vCPUs (AMD EPYC)"}], "GGAs": [{"method": "AM05", "program": "VASP 6.6.1", "qualified_as": {"magnetic order": "undecided"}, "values": {"magnetic order": "ferromagnetic", "spin moment of Cr": 2.78}}, {"method": "BLYP", "program": "our DFT code", "values": {"magnetic order": "ferromagnetic", "spin moment of Cr": 2.87}, "vCPU_hours": 0.49, "longest_run": "Our DFT code, BLYP single point (28 atoms, 64 k-points, spin-polarised): 33 s on 16 vCPUs (AMD EPYC)"}, {"method": "PBE", "program": "VASP 6.6.1", "values": {"magnetic order": "ferromagnetic", "spin moment of Cr": 2.82}}, {"method": "PBE", "program": "our DFT code", "values": {"magnetic order": "ferromagnetic", "spin moment of Cr": 2.82}, "vCPU_hours": 0.41, "longest_run": "Our DFT code, PBE single point (28 atoms, 32 k-points, spin-polarised, light settings): 29 s on 4 vCPUs (Intel Xeon)"}, {"method": "PBEsol", "program": "our DFT code", "values": {"magnetic order": "antiferromagnetic", "spin moment of Cr": 2.69}, "vCPU_hours": 1.3, "longest_run": "Our DFT code, PBEsol single point with band energies (28 atoms, 216 k-points, bands at 47 k-points, spin-polarised): 79 s on 16 vCPUs (Intel Xeon)"}, {"method": "PBEsol", "program": "VASP 6.6.1", "values": {"magnetic order": "antiferromagnetic", "spin moment of Cr": 2.69}}, {"method": "revPBE", "program": "our DFT code", "values": {"magnetic order": "ferromagnetic", "spin moment of Cr": 2.87}, "vCPU_hours": 0.39, "longest_run": "Our DFT code, revPBE relaxation (28 atoms, 32 k-points, spin-polarised, 4 steps): 27 s on 16 vCPUs (Intel Xeon)"}, {"method": "RPBE", "program": "our DFT code", "values": {"magnetic order": "ferromagnetic", "spin moment of Cr": 2.89}, "vCPU_hours": 0.34, "longest_run": "Our DFT code, RPBE single point with band energies (14 atoms, 128 k-points, bands at 33 k-points, spin-polarised): 25 s on 4 vCPUs (Intel Xeon)"}], "GGAs with dispersion forces": [{"method": "BEEF-vdW", "program": "VASP 6.6.1", "values": {"magnetic order": "ferromagnetic", "spin moment of Cr": 2.93}}, {"method": "optB86b-vdW", "program": "VASP 6.6.1", "qualified_as": {"magnetic order": "undecided"}, "values": {"magnetic order": "ferromagnetic", "spin moment of Cr": 2.82}}, {"method": "optB88-vdW", "program": "VASP 6.6.1", "values": {"magnetic order": "ferromagnetic", "spin moment of Cr": 2.84}}, {"method": "rev-vdW-DF2", "program": "VASP 6.6.1", "qualified_as": {"magnetic order": "undecided"}, "values": {"magnetic order": "ferromagnetic", "spin moment of Cr": 2.81}}, {"method": "rVV10", "program": "VASP 6.6.1", "qualified_as": {"magnetic order": "undecided"}, "values": {"magnetic order": "ferromagnetic", "spin moment of Cr": 2.8}}, {"method": "vdW-DF-cx", "program": "VASP 6.6.1", "qualified_as": {"magnetic order": "undecided"}, "values": {"magnetic order": "ferromagnetic", "spin moment of Cr": 2.81}}, {"method": "vdW-DF2", "program": "VASP 6.6.1", "values": {"magnetic order": "ferromagnetic", "spin moment of Cr": 2.88}}, {"method": "vdW-DF3-opt2", "program": "VASP 6.6.1", "qualified_as": {"magnetic order": "undecided"}, "values": {"magnetic order": "ferromagnetic", "spin moment of Cr": 2.8}}], "meta-GGAs": [{"method": "LAK", "program": "VASP 6.6.1", "values": {"magnetic order": "ferromagnetic", "spin moment of Cr": 2.96}}, {"method": "MS2", "program": "VASP 6.6.1", "qualified_as": {"magnetic order": "undecided"}, "values": {"magnetic order": "ferromagnetic", "spin moment of Cr": 2.76}}, {"method": "OFR2", "program": "VASP 6.6.1", "qualified_as": {"magnetic order": "undecided"}, "values": {"magnetic order": "ferromagnetic", "spin moment of Cr": 2.77}}, {"method": "revTPSS", "program": "VASP 6.6.1", "qualified_as": {"magnetic order": "undecided"}, "values": {"magnetic order": "ferromagnetic", "spin moment of Cr": 2.8}}, {"method": "r²SCAN", "program": "our DFT code", "values": {"magnetic order": "ferromagnetic", "spin moment of Cr": 2.92}, "vCPU_hours": 0.46, "longest_run": "Our DFT code, r²SCAN single point (28 atoms, 32 k-points, spin-polarised, light settings): 33 s on 4 vCPUs (AMD EPYC)"}, {"method": "r²SCAN", "program": "VASP 6.6.1", "values": {"magnetic order": "ferromagnetic", "spin moment of Cr": 2.91}}, {"method": "r²SCAN", "program": "ABINIT 10.8.3", "values": {"magnetic order": "ferromagnetic", "spin moment of Cr": 2.92}}, {"method": "r²SCAN+D3", "program": "our DFT code", "caution": "Some of these results are doubtful; see the notes after them.", "values": {"magnetic order": "ferromagnetic", "spin moment of Cr": 2.9}, "vCPU_hours": 0.59, "longest_run": "Our DFT code, r²SCAN+D3 single point (28 atoms, 32 k-points, spin-polarised, light settings): 43 s on 4 vCPUs (Intel Xeon)"}, {"method": "r²SCAN+D4", "program": "our DFT code", "values": {"magnetic order": "ferromagnetic", "spin moment of Cr": 2.9}, "vCPU_hours": 0.52, "longest_run": "Our DFT code, r²SCAN+D4 single point (14 atoms, 128 k-points, spin-polarised): 22 s on 4 vCPUs (Intel Xeon)"}, {"method": "r²SCAN+rVV10", "program": "our DFT code", "values": {"magnetic order": "ferromagnetic", "spin moment of Cr": 2.9}, "vCPU_hours": 0.61, "longest_run": "Our DFT code, r²SCAN+rVV10 single point (28 atoms, 64 k-points, spin-polarised): 31 s on 16 vCPUs (Intel Xeon)"}, {"method": "r²SCAN-L", "program": "VASP 6.6.1", "values": {"magnetic order": "antiferromagnetic", "spin moment of Cr": 2.8}}, {"method": "SCAN", "program": "VASP 6.6.1", "values": {"magnetic order": "ferromagnetic", "spin moment of Cr": 2.84}}], "functionals with a Hubbard U": [{"method": "PBE+U", "program": "our DFT code", "values": {"magnetic order": "ferromagnetic", "spin moment of Cr": 3.11}, "vCPU_hours": 0.45, "longest_run": "Our DFT code, PBE+U single point with band energies (14 atoms, 128 k-points, bands at 32 k-points, spin-polarised): 29 s on 4 vCPUs (Intel Xeon)"}, {"method": "PBEsol with its own U and V", "program": "our DFT code", "structure_from": "r²SCAN", "calculation": "linear response for U and V", "magnetic_order_of_its_ground_state": "ferromagnetic", "values": {"spin moment of Cr": 3.28}, "vCPU_hours": 0.73, "longest_run": "Our DFT code, PBEsol+U+V self-consistent Hubbard parameters by DFPT with ground states and bands (14 atoms, 2×2×2 k-mesh, 4-point q-mesh, spin-polarised): 2.8 min on 16 vCPUs (Intel Xeon)"}, {"method": "r²SCAN with its own U and V", "program": "our DFT code", "structure_from": "r²SCAN", "calculation": "linear response for U and V in r²SCAN", "magnetic_order_of_its_ground_state": "ferromagnetic", "values": {"spin moment of Cr": 3.27}, "vCPU_hours": 8.3, "longest_run": "Our DFT code, r²SCAN+U+V self-consistent Hubbard parameters by finite-difference linear response in the cell and a supercell, with ground states and bands (112 atoms, 1 k-point, spin-polarised): 8.3 min on 60 vCPUs (AMD EPYC)"}], "hybrid functionals": [{"method": "B3LYP", "program": "our DFT code", "values": {"magnetic order": "ferromagnetic", "spin moment of Cr": 2.99}, "vCPU_hours": 11, "longest_run": "Our DFT code, B3LYP single point (28 atoms, 16 k-points, spin-polarised): 7.8 min on 32 vCPUs (Intel Xeon)"}, {"method": "HSE06", "program": "our DFT code", "values": {"magnetic order": "ferromagnetic", "spin moment of Cr": 3.0}, "vCPU_hours": 7.6, "longest_run": "Our DFT code, HSE06 single point (28 atoms, 16 k-points, spin-polarised): 4.8 min on 32 vCPUs (Intel Xeon)"}, {"method": "HSE06+D3", "program": "our DFT code", "caution": "Some of these results are doubtful; see the notes after them.", "values": {"magnetic order": "ferromagnetic", "spin moment of Cr": 2.94}, "vCPU_hours": 8.5, "longest_run": "Our DFT code, HSE06+D3 single point (28 atoms, 16 k-points, spin-polarised): 5.0 min on 32 vCPUs (Intel Xeon)"}, {"method": "HSEsol", "program": "our DFT code", "values": {"magnetic order": "ferromagnetic", "spin moment of Cr": 2.96}, "vCPU_hours": 15, "longest_run": "Our DFT code, HSEsol relaxation (14 atoms, 32 k-points, spin-polarised, 4 steps): 11 min on 16 vCPUs (Intel Xeon)"}, {"method": "PBE0", "program": "our DFT code", "values": {"magnetic order": "ferromagnetic", "spin moment of Cr": 2.99}, "vCPU_hours": 6.5, "longest_run": "Our DFT code, PBE0 single point (28 atoms, 16 k-points, spin-polarised): 3.8 min on 32 vCPUs (AMD EPYC)"}, {"method": "r²SCAN0", "program": "our DFT code", "values": {"magnetic order": "ferromagnetic", "spin moment of Cr": 3.02}, "vCPU_hours": 7.3, "longest_run": "Our DFT code, r²SCAN0 single point (28 atoms, 16 k-points, spin-polarised): 5.3 min on 32 vCPUs (AMD EPYC)"}, {"method": "r²SCANh", "program": "our DFT code", "values": {"magnetic order": "ferromagnetic", "spin moment of Cr": 2.97}, "vCPU_hours": 5.9, "longest_run": "Our DFT code, r²SCANh single point (28 atoms, 16 k-points, spin-polarised): 4.7 min on 32 vCPUs (Intel Xeon)"}]}, "notes_on_the_results": {"notes_on_several_methods": [{"methods": ["PBE+D3", "revPBE+D3", "r²SCAN+D3", "HSE06+D3"], "note": "D3's coefficients change steeply with this crystal's size, which may have given it a false cell, energy, modulus or magnetic order."}]}}